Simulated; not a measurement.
{"formula": "TmIn3", "space_group": "Pm-3m", "property": "cell", "units": {"volume": "Å³ per atom", "a": "Å"}, "notes": ["The measured volume is a single paper's, mostly at room temperature, and other papers' can differ from it by 1 or 2%.", "A calculated cell leaves out zero-point and thermal expansion, unless its method names them.", "The starting structure is a measured one from the Crystallography Open Database, with 4 atoms in the primitive cell.", "Our PAW files hold the 4f electrons of Tm in the core, as those of a trivalent ion, so its 4f moments and levels are left out unless a method treats that shell by name.", "A method without structure_from relaxed the crystal itself. Its time sums all of its runs on this crystal, with any search of magnetic orders. A method with structure_from starts from that ground state, whose runs its time leaves out, and so does one with relaxed_again_from, which then relaxes the crystal by its own method. Runs on elements and free atoms, which many crystals share, are mostly left out too. Machines differ, so like runs' times can differ severalfold. K-points are counted before symmetry."], "measured": [{"quantity": "volume", "value": 23.53, "conditions": "at an unlisted temperature", "source": "Yatsenko et al., Journal of the Less-Common Metals 90, 95, 1983; COD 1539395"}, {"quantity": "a", "value": 4.549, "conditions": "at an unlisted temperature", "source": "Yatsenko et al., Journal of the Less-Common Metals 90, 95, 1983; COD 1539395"}], "calculated": {"learned potentials": [{"method": "MACE-MPA-0 (a learned potential that was trained on PBE), at its own relaxed structure and not DFT's", "program": "UPET 0.3.1; MACE 0.3.16; ASE 3.30", "calculation": "a look by learned potentials", "values": {"volume": 24.68}, "minus_measured": {"volume": 1.15}, "vCPU_hours": 0.13, "longest_run": "The learned potentials MACE-MPA-0, PET-MAD, PET-OMat and PET-OMATPES, relaxation in each (1 atom): 29 s on 4 vCPUs (AMD EPYC)", "time_is_shared_with": ["PET-OMat"]}, {"method": "PET-OMat (a learned potential that was trained on PBE), at its own relaxed structure and not DFT's", "program": "UPET 0.3.1; MACE 0.3.16; ASE 3.30", "calculation": "a look by learned potentials", "values": {"volume": 24.82}, "minus_measured": {"volume": 1.29}, "vCPU_hours": 0.13, "longest_run": "The learned potentials MACE-MPA-0, PET-MAD, PET-OMat and PET-OMATPES, relaxation in each (1 atom): 29 s on 4 vCPUs (AMD EPYC)", "time_is_shared_with": ["MACE-MPA-0"]}], "the local density approximation": [{"method": "LDA", "program": "our DFT code", "values": {"volume": 22.37, "a": 4.473}, "minus_measured": {"volume": -1.16, "a": -0.076}, "volume_above_measured_percent": -4.9, "vCPU_hours": 0.098, "longest_run": "Our DFT code, LDA relaxation (4 atoms, 2,916 k-points, 4 steps): 22 s on 4 vCPUs (Intel Xeon)"}], "GGAs": [{"method": "AM05", "program": "VASP 6.6.1", "values": {"volume": 23.29, "a": 4.533}, "minus_measured": {"volume": -0.24, "a": -0.016}, "volume_above_measured_percent": -1.0}, {"method": "BLYP", "program": "our DFT code", "values": {"volume": 26.6, "a": 4.739}, "minus_measured": {"volume": 3.07, "a": 0.19}, "volume_above_measured_percent": 13.0, "vCPU_hours": 0.1, "longest_run": "Our DFT code, BLYP relaxation (4 atoms, 2,048 k-points, 4 steps): 20 s on 4 vCPUs (Intel Xeon)"}, {"method": "PBE", "program": "VASP 6.6.1", "values": {"volume": 24.71, "a": 4.624}, "minus_measured": {"volume": 1.18, "a": 0.075}, "volume_above_measured_percent": 5.0}, {"method": "PBE", "program": "our DFT code", "values": {"volume": 24.71, "a": 4.623}, "minus_measured": {"volume": 1.18, "a": 0.074}, "volume_above_measured_percent": 5.0, "vCPU_hours": 0.093, "longest_run": "Our DFT code, PBE relaxation (4 atoms, 2,000 k-points, 4 steps): 17 s on 4 vCPUs (Intel Xeon)"}, {"method": "PBEsol", "program": "our DFT code", "values": {"volume": 23.28, "a": 4.532}, "minus_measured": {"volume": -0.25, "a": -0.017}, "volume_above_measured_percent": -1.1, "vCPU_hours": 0.091, "longest_run": "Our DFT code, PBEsol relaxation (4 atoms, 2,916 k-points, 4 steps): 23 s on 4 vCPUs (Intel Xeon)"}, {"method": "PBEsol", "program": "VASP 6.6.1", "values": {"volume": 23.27, "a": 4.532}, "minus_measured": {"volume": -0.26, "a": -0.017}, "volume_above_measured_percent": -1.1}, {"method": "revPBE", "program": "our DFT code", "values": {"volume": 25.4, "a": 4.666}, "minus_measured": {"volume": 1.87, "a": 0.117}, "volume_above_measured_percent": 7.9, "vCPU_hours": 0.1, "longest_run": "Our DFT code, revPBE relaxation (4 atoms, 2,000 k-points, 4 steps): 19 s on 4 vCPUs (Intel Xeon)"}, {"method": "RPBE", "program": "our DFT code", "values": {"volume": 25.69, "a": 4.684}, "minus_measured": {"volume": 2.16, "a": 0.135}, "volume_above_measured_percent": 9.2, "vCPU_hours": 0.097, "longest_run": "Our DFT code, RPBE relaxation (4 atoms, 2,048 k-points, 4 steps): 20 s on 4 vCPUs (Intel Xeon)"}], "GGAs with dispersion forces": [{"method": "BEEF-vdW", "program": "VASP 6.6.1", "values": {"volume": 25.14, "a": 4.65}, "minus_measured": {"volume": 1.61, "a": 0.101}, "volume_above_measured_percent": 6.8}, {"method": "optB86b-vdW", "program": "VASP 6.6.1", "values": {"volume": 23.89, "a": 4.572}, "minus_measured": {"volume": 0.36, "a": 0.023}, "volume_above_measured_percent": 1.5}, {"method": "optB88-vdW", "program": "VASP 6.6.1", "values": {"volume": 24.49, "a": 4.61}, "minus_measured": {"volume": 0.96, "a": 0.061}, "volume_above_measured_percent": 4.0}, {"method": "PBE+D3", "program": "our DFT code", "values": {"volume": 23.62, "a": 4.554}, "minus_measured": {"volume": 0.09, "a": 0.005}, "volume_above_measured_percent": 0.4, "vCPU_hours": 0.1, "longest_run": "Our DFT code, PBE+D3 relaxation (4 atoms, 2,916 k-points, 4 steps): 21 s on 4 vCPUs (Intel Xeon)"}, {"method": "rev-vdW-DF2", "program": "VASP 6.6.1", "values": {"volume": 24.02, "a": 4.58}, "minus_measured": {"volume": 0.49, "a": 0.031}, "volume_above_measured_percent": 2.1}, {"method": "revPBE+D3", "program": "our DFT code", "values": {"volume": 23.39, "a": 4.539}, "minus_measured": {"volume": -0.14, "a": -0.01}, "volume_above_measured_percent": -0.6, "vCPU_hours": 0.097, "longest_run": "Our DFT code, revPBE+D3 relaxation (4 atoms, 2,916 k-points, 4 steps): 20 s on 4 vCPUs (Intel Xeon)"}, {"method": "rVV10", "program": "VASP 6.6.1", "values": {"volume": 25.18, "a": 4.652}, "minus_measured": {"volume": 1.65, "a": 0.103}, "volume_above_measured_percent": 7.0}, {"method": "vdW-DF-cx", "program": "VASP 6.6.1", "values": {"volume": 23.45, "a": 4.544}, "minus_measured": {"volume": -0.08, "a": -0.005}, "volume_above_measured_percent": -0.4}, {"method": "vdW-DF2", "program": "VASP 6.6.1", "values": {"volume": 27.55, "a": 4.795}, "minus_measured": {"volume": 4.02, "a": 0.246}, "volume_above_measured_percent": 17.1}, {"method": "vdW-DF3-opt2", "program": "VASP 6.6.1", "values": {"volume": 23.87, "a": 4.571}, "minus_measured": {"volume": 0.34, "a": 0.022}, "volume_above_measured_percent": 1.4}], "meta-GGAs": [{"method": "LAK", "program": "VASP 6.6.1", "values": {"volume": 25.42, "a": 4.667}, "minus_measured": {"volume": 1.89, "a": 0.118}, "volume_above_measured_percent": 8.0}, {"method": "MS2", "program": "VASP 6.6.1", "values": {"volume": 23.36, "a": 4.538}, "minus_measured": {"volume": -0.17, "a": -0.011}, "volume_above_measured_percent": -0.7}, {"method": "revTPSS", "program": "VASP 6.6.1", "values": {"volume": 23.1, "a": 4.521}, "minus_measured": {"volume": -0.43, "a": -0.028}, "volume_above_measured_percent": -1.8}, {"method": "r²SCAN", "program": "our DFT code", "values": {"volume": 23.93, "a": 4.574}, "minus_measured": {"volume": 0.4, "a": 0.025}, "volume_above_measured_percent": 1.7, "vCPU_hours": 0.11, "longest_run": "Our DFT code, r²SCAN single point (8 atoms, 250 k-points, spin-polarised, light settings): 12 s on 4 vCPUs (Intel Xeon)"}, {"method": "r²SCAN", "program": "VASP 6.6.1", "values": {"volume": 23.94, "a": 4.575}, "minus_measured": {"volume": 0.41, "a": 0.026}, "volume_above_measured_percent": 1.7}, {"method": "r²SCAN+D3", "program": "our DFT code", "values": {"volume": 23.46, "a": 4.544}, "minus_measured": {"volume": -0.07, "a": -0.005}, "volume_above_measured_percent": -0.3, "vCPU_hours": 0.11, "longest_run": "Our DFT code, r²SCAN+D3 single point (8 atoms, 250 k-points, spin-polarised, light settings): 11 s on 4 vCPUs (Intel Xeon)"}, {"method": "r²SCAN+D4", "program": "our DFT code", "values": {"volume": 23.66, "a": 4.557}, "minus_measured": {"volume": 0.13, "a": 0.008}, "volume_above_measured_percent": 0.6, "vCPU_hours": 0.1, "longest_run": "Our DFT code, r²SCAN+D4 single point (8 atoms, 216 k-points, spin-polarised, light settings): 10 s on 4 vCPUs (Intel Xeon)"}, {"method": "r²SCAN+rVV10", "program": "our DFT code", "values": {"volume": 23.49, "a": 4.546}, "minus_measured": {"volume": -0.04, "a": -0.003}, "volume_above_measured_percent": -0.2, "vCPU_hours": 0.1, "longest_run": "Our DFT code, r²SCAN+rVV10 single point (8 atoms, 250 k-points, spin-polarised, light settings): 12 s on 4 vCPUs (Intel Xeon)"}, {"method": "SCAN", "program": "VASP 6.6.1", "values": {"volume": 23.54, "a": 4.549}, "minus_measured": {"volume": 0.01, "a": 0.0}, "volume_above_measured_percent": 0.0}], "hybrid functionals": [{"method": "B3LYP", "program": "our DFT code", "values": {"volume": 25.39, "a": 4.666}, "minus_measured": {"volume": 1.86, "a": 0.117}, "volume_above_measured_percent": 7.9, "vCPU_hours": 0.67, "longest_run": "Our DFT code, B3LYP relaxation (4 atoms, 256 k-points, 5 steps): 2.1 min on 16 vCPUs (Intel Xeon)"}, {"method": "HSE06", "program": "our DFT code", "values": {"volume": 24.21, "a": 4.592}, "minus_measured": {"volume": 0.68, "a": 0.043}, "volume_above_measured_percent": 2.9, "vCPU_hours": 0.49, "longest_run": "Our DFT code, HSE06 relaxation (4 atoms, 256 k-points, 4 steps): 86 s on 16 vCPUs (Intel Xeon)"}, {"method": "HSE06+D3", "program": "our DFT code", "values": {"volume": 22.7, "a": 4.495}, "minus_measured": {"volume": -0.83, "a": -0.054}, "volume_above_measured_percent": -3.5, "vCPU_hours": 0.53, "longest_run": "Our DFT code, HSE06+D3 relaxation (4 atoms, 256 k-points, 5 steps): 94 s on 16 vCPUs (Intel Xeon)"}, {"method": "HSEsol", "program": "our DFT code", "values": {"volume": 23.29, "a": 4.533}, "minus_measured": {"volume": -0.24, "a": -0.016}, "volume_above_measured_percent": -1.1, "vCPU_hours": 0.42, "longest_run": "Our DFT code, HSEsol relaxation (4 atoms, 256 k-points, 4 steps): 69 s on 16 vCPUs (AMD EPYC)"}, {"method": "PBE0", "program": "our DFT code", "values": {"volume": 24.09, "a": 4.584}, "minus_measured": {"volume": 0.56, "a": 0.035}, "volume_above_measured_percent": 2.4, "vCPU_hours": 0.56, "longest_run": "Our DFT code, PBE0 relaxation (4 atoms, 256 k-points, 4 steps): 1.7 min on 16 vCPUs (Intel Xeon)"}, {"method": "r²SCAN0", "program": "our DFT code", "values": {"volume": 23.73, "a": 4.562}, "minus_measured": {"volume": 0.2, "a": 0.013}, "volume_above_measured_percent": 0.8, "vCPU_hours": 0.47, "longest_run": "Our DFT code, r²SCAN0 relaxation (4 atoms, 256 k-points, 4 steps): 81 s on 16 vCPUs (Intel Xeon)"}, {"method": "r²SCANh", "program": "our DFT code", "values": {"volume": 23.85, "a": 4.569}, "minus_measured": {"volume": 0.32, "a": 0.02}, "volume_above_measured_percent": 1.3, "vCPU_hours": 0.31, "longest_run": "Our DFT code, r²SCANh relaxation (4 atoms, 256 k-points, 3 steps): 45 s on 16 vCPUs (AMD EPYC)"}]}, "without_a_value": [{"methods": ["HSE06 in VASP"], "why": "Our set-up doesn't run it."}, {"methods": ["r²SCAN in ABINIT"], "why": "Our set-up doesn't run it."}, {"methods": ["r²SCAN-L in VASP"], "why": "Our set-up doesn't run it."}, {"methods": ["OFR2 in VASP"], "why": "Our set-up doesn't run it."}]}